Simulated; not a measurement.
{"formula": "NiSi", "space_group": "Pnma", "property": "cell", "units": {"volume": "Å³ per atom", "a": "Å", "b": "Å", "c": "Å"}, "notes": ["The measured volume is a single paper's, mostly at room temperature, and other papers' can differ from it by 1 or 2%.", "A calculated cell leaves out zero-point and thermal expansion, unless its method names them.", "The starting structure is a measured one from the Crystallography Open Database, with 8 atoms in the primitive cell.", "A method without structure_from relaxed the crystal itself. Its time sums all of its runs on this crystal, with any search of magnetic orders. A method with structure_from starts from that ground state, whose runs its time leaves out, and so does one with relaxed_again_from, which then relaxes the crystal by its own method. Runs on elements and free atoms, which many crystals share, are mostly left out too. Machines differ, so like runs' times can differ severalfold. K-points are counted before symmetry."], "measured": [{"quantity": "volume", "value": 12.1, "conditions": "at an unlisted temperature", "source": "Lord et al., Journal of Applied Crystallography, 2015; COD 2300558"}, {"quantity": "a", "value": 5.173, "conditions": "at an unlisted temperature", "source": "Lord et al., Journal of Applied Crystallography, 2015; COD 2300558"}, {"quantity": "b", "value": 3.338, "conditions": "at an unlisted temperature", "source": "Lord et al., Journal of Applied Crystallography, 2015; COD 2300558"}, {"quantity": "c", "value": 5.605, "conditions": "at an unlisted temperature", "source": "Lord et al., Journal of Applied Crystallography, 2015; COD 2300558"}], "calculated": {"learned potentials": [{"method": "MACE-MPA-0 (a learned potential that was trained on PBE), at its own relaxed structure and not DFT's", "program": "UPET 0.3.1; MACE 0.3.16; ASE 3.30", "calculation": "a look by learned potentials", "values": {"volume": 12.08}, "minus_measured": {"volume": -0.02}, "vCPU_hours": 0.73, "longest_run": "The learned potentials MACE-MPA-0, PET-MAD, PET-OMat and PET-OMATPES, relaxation in each (31 atoms): 64 s on 4 vCPUs (AMD EPYC)", "time_is_shared_with": ["PET-OMATPES", "PET-OMat"]}, {"method": "PET-OMat (a learned potential that was trained on PBE), at its own relaxed structure and not DFT's", "program": "UPET 0.3.1; MACE 0.3.16; ASE 3.30", "calculation": "a look by learned potentials", "values": {"volume": 12.12}, "minus_measured": {"volume": 0.02}, "vCPU_hours": 0.73, "longest_run": "The learned potentials MACE-MPA-0, PET-MAD, PET-OMat and PET-OMATPES, relaxation in each (31 atoms): 64 s on 4 vCPUs (AMD EPYC)", "time_is_shared_with": ["PET-OMATPES", "MACE-MPA-0"]}, {"method": "PET-OMATPES (a learned potential that was trained on r²SCAN), at its own relaxed structure and not DFT's", "program": "UPET 0.3.1; MACE 0.3.16; ASE 3.30", "calculation": "a look by learned potentials", "values": {"volume": 11.89}, "minus_measured": {"volume": -0.21}, "vCPU_hours": 0.73, "longest_run": "The learned potentials MACE-MPA-0, PET-MAD, PET-OMat and PET-OMATPES, relaxation in each (31 atoms): 64 s on 4 vCPUs (AMD EPYC)", "time_is_shared_with": ["PET-OMat", "MACE-MPA-0"]}], "the local density approximation": [{"method": "LDA", "program": "our DFT code", "values": {"volume": 11.51, "a": 5.057, "b": 3.333, "c": 5.466}, "minus_measured": {"volume": -0.59, "a": -0.116, "b": -0.005, "c": -0.139}, "volume_above_measured_percent": -4.8, "vCPU_hours": 0.18, "longest_run": "Our DFT code, LDA relaxation (8 atoms, 400 k-points, 9 steps): 62 s on 4 vCPUs (Intel Xeon)"}], "GGAs": [{"method": "AM05", "program": "VASP 6.6.1", "values": {"volume": 11.74, "a": 5.107, "b": 3.342, "c": 5.506}, "minus_measured": {"volume": -0.36, "a": -0.066, "b": 0.004, "c": -0.099}, "volume_above_measured_percent": -2.9}, {"method": "BLYP", "program": "our DFT code", "values": {"volume": 12.93, "a": 5.26, "b": 3.404, "c": 5.775}, "minus_measured": {"volume": 0.83, "a": 0.087, "b": 0.066, "c": 0.17}, "volume_above_measured_percent": 6.9, "vCPU_hours": 0.26, "longest_run": "Our DFT code, BLYP relaxation (8 atoms, 400 k-points, 8 steps): 64 s on 4 vCPUs (Intel Xeon)"}, {"method": "PBE", "program": "VASP 6.6.1", "values": {"volume": 12.23, "a": 5.181, "b": 3.364, "c": 5.614}, "minus_measured": {"volume": 0.13, "a": 0.008, "b": 0.026, "c": 0.009}, "volume_above_measured_percent": 1.1}, {"method": "PBE", "program": "our DFT code", "values": {"volume": 12.22, "a": 5.174, "b": 3.366, "c": 5.615}, "minus_measured": {"volume": 0.12, "a": 0.001, "b": 0.028, "c": 0.01}, "volume_above_measured_percent": 1.0, "vCPU_hours": 0.34, "longest_run": "Our DFT code, PBE relaxation (8 atoms, 400 k-points, 10 steps): 75 s on 4 vCPUs (Intel Xeon)"}, {"method": "PBEsol", "program": "our DFT code", "values": {"volume": 11.8, "a": 5.099, "b": 3.359, "c": 5.513}, "minus_measured": {"volume": -0.3, "a": -0.074, "b": 0.021, "c": -0.092}, "volume_above_measured_percent": -2.5, "vCPU_hours": 0.16, "longest_run": "Our DFT code, PBEsol relaxation (8 atoms, 400 k-points, 9 steps): 70 s on 4 vCPUs (Intel Xeon)"}, {"method": "PBEsol", "program": "VASP 6.6.1", "values": {"volume": 11.84, "a": 5.122, "b": 3.341, "c": 5.533}, "minus_measured": {"volume": -0.26, "a": -0.051, "b": 0.003, "c": -0.072}, "volume_above_measured_percent": -2.1}, {"method": "revPBE", "program": "our DFT code", "values": {"volume": 12.41, "a": 5.204, "b": 3.375, "c": 5.651}, "minus_measured": {"volume": 0.31, "a": 0.031, "b": 0.037, "c": 0.046}, "volume_above_measured_percent": 2.6, "vCPU_hours": 0.31, "longest_run": "Our DFT code, revPBE relaxation (8 atoms, 400 k-points, 11 steps): 85 s on 4 vCPUs (Intel Xeon)"}, {"method": "RPBE", "program": "our DFT code", "values": {"volume": 12.48, "a": 5.217, "b": 3.374, "c": 5.672}, "minus_measured": {"volume": 0.38, "a": 0.044, "b": 0.036, "c": 0.067}, "volume_above_measured_percent": 3.2, "vCPU_hours": 0.26, "longest_run": "Our DFT code, RPBE relaxation (8 atoms, 400 k-points, 9 steps): 69 s on 4 vCPUs (Intel Xeon)"}, {"method": "PBEsol, at 300 K with vibrations, on the crystal relaxed again in that", "program": "Our DFT code; the learned potential PET-OMAD; the learned potential PET-MAD; the learned potential PET-OMat", "relaxed_again_from": "r²SCAN", "calculation": "quasi-harmonic phonons", "notes": ["Learned potentials only chose its wavevectors and screened its stability."], "values": {"volume": 11.93}, "details": {"volume": "and 11.80 without them"}, "minus_measured": {"volume": -0.17}, "vCPU_hours": 2.1, "longest_run": "Our DFT code, PBEsol single point (16 atoms, 160 k-points): 53 s on 4 vCPUs (Intel Xeon)"}], "GGAs with dispersion forces": [{"method": "BEEF-vdW", "program": "VASP 6.6.1", "values": {"volume": 12.3, "a": 5.189, "b": 3.364, "c": 5.638}, "minus_measured": {"volume": 0.2, "a": 0.016, "b": 0.026, "c": 0.033}, "volume_above_measured_percent": 1.7}, {"method": "optB86b-vdW", "program": "VASP 6.6.1", "values": {"volume": 12.09, "a": 5.166, "b": 3.353, "c": 5.586}, "minus_measured": {"volume": -0.01, "a": -0.007, "b": 0.015, "c": -0.019}, "volume_above_measured_percent": 0.0}, {"method": "optB88-vdW", "program": "VASP 6.6.1", "values": {"volume": 12.34, "a": 5.184, "b": 3.379, "c": 5.635}, "minus_measured": {"volume": 0.24, "a": 0.011, "b": 0.041, "c": 0.03}, "volume_above_measured_percent": 2.0}, {"method": "PBE+D3", "program": "our DFT code", "values": {"volume": 11.8, "a": 5.104, "b": 3.349, "c": 5.522}, "minus_measured": {"volume": -0.3, "a": -0.069, "b": 0.011, "c": -0.083}, "volume_above_measured_percent": -2.5, "vCPU_hours": 0.2, "longest_run": "Our DFT code, PBE+D3 relaxation (8 atoms, 400 k-points, 10 steps): 76 s on 4 vCPUs (Intel Xeon)"}, {"method": "rev-vdW-DF2", "program": "VASP 6.6.1", "values": {"volume": 12.12, "a": 5.168, "b": 3.356, "c": 5.592}, "minus_measured": {"volume": 0.02, "a": -0.005, "b": 0.018, "c": -0.013}, "volume_above_measured_percent": 0.2}, {"method": "revPBE+D3", "program": "our DFT code", "values": {"volume": 11.57, "a": 5.072, "b": 3.333, "c": 5.478}, "minus_measured": {"volume": -0.53, "a": -0.101, "b": -0.005, "c": -0.127}, "volume_above_measured_percent": -4.3, "vCPU_hours": 0.17, "longest_run": "Our DFT code, revPBE+D3 relaxation (8 atoms, 400 k-points, 10 steps): 73 s on 4 vCPUs (Intel Xeon)"}, {"method": "rVV10", "program": "VASP 6.6.1", "values": {"volume": 12.46, "a": 5.201, "b": 3.378, "c": 5.673}, "minus_measured": {"volume": 0.36, "a": 0.028, "b": 0.04, "c": 0.068}, "volume_above_measured_percent": 3.0}, {"method": "vdW-DF-cx", "program": "VASP 6.6.1", "values": {"volume": 11.95, "a": 5.144, "b": 3.347, "c": 5.553}, "minus_measured": {"volume": -0.15, "a": -0.029, "b": 0.009, "c": -0.052}, "volume_above_measured_percent": -1.2}, {"method": "vdW-DF2", "program": "VASP 6.6.1", "values": {"volume": 13.28, "a": 5.317, "b": 3.416, "c": 5.848}, "minus_measured": {"volume": 1.18, "a": 0.144, "b": 0.078, "c": 0.243}, "volume_above_measured_percent": 9.8}, {"method": "vdW-DF3-opt2", "program": "VASP 6.6.1", "values": {"volume": 12.08, "a": 5.164, "b": 3.351, "c": 5.584}, "minus_measured": {"volume": -0.02, "a": -0.009, "b": 0.013, "c": -0.021}, "volume_above_measured_percent": -0.2}], "meta-GGAs": [{"method": "LAK", "program": "VASP 6.6.1", "values": {"volume": 12.25, "a": 5.17, "b": 3.352, "c": 5.656}, "minus_measured": {"volume": 0.15, "a": -0.003, "b": 0.014, "c": 0.051}, "volume_above_measured_percent": 1.3}, {"method": "MS2", "program": "VASP 6.6.1", "values": {"volume": 11.83, "a": 5.115, "b": 3.35, "c": 5.522}, "minus_measured": {"volume": -0.27, "a": -0.058, "b": 0.012, "c": -0.083}, "volume_above_measured_percent": -2.2}, {"method": "OFR2", "program": "VASP 6.6.1", "values": {"volume": 11.88, "a": 5.127, "b": 3.33, "c": 5.569}, "minus_measured": {"volume": -0.22, "a": -0.046, "b": -0.008, "c": -0.036}, "volume_above_measured_percent": -1.8}, {"method": "revTPSS", "program": "VASP 6.6.1", "values": {"volume": 11.71, "a": 5.101, "b": 3.348, "c": 5.484}, "minus_measured": {"volume": -0.39, "a": -0.072, "b": 0.01, "c": -0.121}, "volume_above_measured_percent": -3.2}, {"method": "r²SCAN", "program": "our DFT code", "values": {"volume": 11.89, "a": 5.105, "b": 3.353, "c": 5.559}, "minus_measured": {"volume": -0.21, "a": -0.068, "b": 0.015, "c": -0.046}, "volume_above_measured_percent": -1.7, "vCPU_hours": 0.41, "longest_run": "Our DFT code, r²SCAN relaxation (8 atoms, 400 k-points, 9 steps): 53 s on 16 vCPUs (Intel Xeon)"}, {"method": "r²SCAN", "program": "VASP 6.6.1", "values": {"volume": 11.89, "a": 5.121, "b": 3.334, "c": 5.573}, "minus_measured": {"volume": -0.21, "a": -0.052, "b": -0.004, "c": -0.032}, "volume_above_measured_percent": -1.7}, {"method": "r²SCAN", "program": "ABINIT 10.8.3", "values": {"volume": 11.91, "a": 5.132, "b": 3.33, "c": 5.576}, "minus_measured": {"volume": -0.19, "a": -0.041, "b": -0.008, "c": -0.029}, "volume_above_measured_percent": -1.5}, {"method": "r²SCAN+D3", "program": "our DFT code", "values": {"volume": 11.71, "a": 5.08, "b": 3.338, "c": 5.522}, "minus_measured": {"volume": -0.39, "a": -0.093, "b": 0.0, "c": -0.083}, "volume_above_measured_percent": -3.2, "vCPU_hours": 0.47, "longest_run": "Our DFT code, r²SCAN+D3 relaxation (8 atoms, 400 k-points, 10 steps): 60 s on 16 vCPUs (Intel Xeon)"}, {"method": "r²SCAN+D4", "program": "our DFT code", "values": {"volume": 11.77, "a": 5.088, "b": 3.344, "c": 5.534}, "minus_measured": {"volume": -0.33, "a": -0.085, "b": 0.006, "c": -0.071}, "volume_above_measured_percent": -2.7, "vCPU_hours": 0.44, "longest_run": "Our DFT code, r²SCAN+D4 single point (8 atoms, 350 k-points, spin-polarised, light settings): 48 s on 4 vCPUs (Intel Xeon)"}, {"method": "r²SCAN+rVV10", "program": "our DFT code", "values": {"volume": 11.81, "a": 5.094, "b": 3.349, "c": 5.541}, "minus_measured": {"volume": -0.29, "a": -0.079, "b": 0.011, "c": -0.064}, "volume_above_measured_percent": -2.3, "vCPU_hours": 0.43, "longest_run": "Our DFT code, r²SCAN+rVV10 single point (8 atoms, 350 k-points, spin-polarised, light settings): 51 s on 4 vCPUs (Intel Xeon)"}, {"method": "r²SCAN-L", "program": "VASP 6.6.1", "values": {"volume": 12.12, "a": 5.159, "b": 3.336, "c": 5.633}, "minus_measured": {"volume": 0.02, "a": -0.014, "b": -0.002, "c": 0.028}, "volume_above_measured_percent": 0.2}, {"method": "r²SCAN, at 300 K with vibrations", "program": "Our DFT code; the learned potential PET-OMAD; the learned potential PET-MAD; the learned potential PET-OMat", "structure_from": "r²SCAN", "calculation": "quasi-harmonic phonons", "notes": ["Learned potentials only chose its wavevectors and screened its stability."], "values": {"volume": 12.03}, "details": {"volume": "and 11.89 without them"}, "minus_measured": {"volume": -0.07}, "vCPU_hours": 4.1, "longest_run": "Our DFT code, r²SCAN single point (16 atoms, 150 k-points): 66 s on 16 vCPUs (Intel Xeon)"}], "hybrid functionals": [{"method": "B3LYP", "program": "our DFT code", "values": {"volume": 12.35, "a": 5.173, "b": 3.387, "c": 5.638}, "minus_measured": {"volume": 0.25, "a": 0.0, "b": 0.049, "c": 0.033}, "volume_above_measured_percent": 2.0, "vCPU_hours": 2.1, "longest_run": "Our DFT code, B3LYP relaxation (8 atoms, 128 k-points, 5 steps): 3.8 min on 16 vCPUs (AMD EPYC)"}, {"method": "HSE06", "program": "our DFT code", "values": {"volume": 11.79, "a": 5.1, "b": 3.352, "c": 5.516}, "minus_measured": {"volume": -0.31, "a": -0.073, "b": 0.014, "c": -0.089}, "volume_above_measured_percent": -2.6, "vCPU_hours": 2.1, "longest_run": "Our DFT code, HSE06 single point (8 atoms, 128 k-points, spin-polarised): 2.4 min on 16 vCPUs (AMD EPYC)"}, {"method": "HSE06+D3", "program": "our DFT code", "values": {"volume": 11.29, "a": 5.015, "b": 3.344, "c": 5.388}, "minus_measured": {"volume": -0.81, "a": -0.158, "b": 0.006, "c": -0.217}, "volume_above_measured_percent": -6.6, "vCPU_hours": 2.1, "longest_run": "Our DFT code, HSE06+D3 relaxation (8 atoms, 128 k-points, 9 steps): 2.6 min on 16 vCPUs (AMD EPYC)"}, {"method": "HSEsol", "program": "our DFT code", "values": {"volume": 11.52, "a": 5.057, "b": 3.34, "c": 5.458}, "minus_measured": {"volume": -0.58, "a": -0.116, "b": 0.002, "c": -0.147}, "volume_above_measured_percent": -4.8, "vCPU_hours": 1.9, "longest_run": "Our DFT code, HSEsol single point (8 atoms, 128 k-points, spin-polarised): 3.0 min on 16 vCPUs (AMD EPYC)"}, {"method": "PBE0", "program": "our DFT code", "values": {"volume": 11.76, "a": 5.094, "b": 3.353, "c": 5.506}, "minus_measured": {"volume": -0.34, "a": -0.079, "b": 0.015, "c": -0.099}, "volume_above_measured_percent": -2.8, "vCPU_hours": 1.4, "longest_run": "Our DFT code, PBE0 relaxation (8 atoms, 128 k-points, 6 steps): 2.1 min on 16 vCPUs (AMD EPYC)"}, {"method": "r²SCAN0", "program": "our DFT code", "values": {"volume": 11.56, "a": 5.062, "b": 3.336, "c": 5.477}, "minus_measured": {"volume": -0.54, "a": -0.111, "b": -0.002, "c": -0.128}, "volume_above_measured_percent": -4.4, "vCPU_hours": 2.1, "longest_run": "Our DFT code, r²SCAN0 single point (8 atoms, 128 k-points, spin-polarised): 2.8 min on 16 vCPUs (Intel Xeon)"}, {"method": "r²SCANh", "program": "our DFT code", "values": {"volume": 11.75, "a": 5.082, "b": 3.347, "c": 5.524}, "minus_measured": {"volume": -0.35, "a": -0.091, "b": 0.009, "c": -0.081}, "volume_above_measured_percent": -2.9, "vCPU_hours": 1.7, "longest_run": "Our DFT code, r²SCANh relaxation (8 atoms, 128 k-points, 4 steps): 2.9 min on 16 vCPUs (AMD EPYC)"}]}, "without_a_value": [{"methods": ["PBE+U in our DFT code"], "why": "Our set-up doesn't run it: PBE+U's Hubbard U and elements' energies were fitted to oxides, and don't hold in an alloy."}, {"methods": ["SCAN in VASP"], "why": "Our set-up doesn't run it."}, {"methods": ["AFQMC on the volume, on r²SCAN in our DFT code"], "why": "Our set-up doesn't run it: As it's set up here, AFQMC walks closed shells at one k-point, so it takes only an insulator without moments, and this crystal isn't one."}]}